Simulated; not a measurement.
{"formula": "KCl", "space_group": "Fm-3m", "property": "heat capacity and entropy", "units": {"heat capacity": "J/(K·mol of atoms)", "standard entropy": "J/(K·mol of atoms)"}, "notes": ["A measured heat capacity is at constant pressure, and so tends to lie above one at constant volume. It also includes any share of the spins and of the conduction electrons.", "A measured entropy includes any share of the spins and of the conduction electrons, and what expansion adds, which a value at a fixed volume leaves out.", "The starting structure is a measured one from the Crystallography Open Database, with 2 atoms in the primitive cell.", "A method without structure_from relaxed the crystal itself. Its time sums all of its runs on this crystal, with any search of magnetic orders. A method with structure_from starts from that ground state, whose runs its time leaves out, and so does one with relaxed_again_from, which then relaxes the crystal by its own method. Runs on elements and free atoms, which many crystals share, are mostly left out too. Machines differ, so like runs' times can differ severalfold. K-points are counted before symmetry."], "measured": [{"quantity": "heat capacity", "value": 25.85, "conditions": "at 300 K", "source": "quoted by Nath et al., arXiv:1603.06924, 2016"}, {"quantity": "standard entropy", "value": 41.3, "conditions": "at 298 K", "source": "quoted by the CRC Handbook of Chemistry and Physics, 2000"}], "calculated": {"learned potentials": [{"method": "PET-MAD", "program": "the learned potential PET-MAD", "relaxed_again_from": "r²SCAN+rVV10", "calculation": "harmonic phonons in a learned potential", "qualified_as": {"heat capacity": "harmonic, at constant volume, on a structure that the potential relaxed and DFT didn't, at 298 K", "standard entropy": "harmonic, on a structure that the potential relaxed and DFT didn't, at 298 K"}, "values": {"heat capacity": 24.2, "standard entropy": 40.2}, "minus_measured": {"heat capacity": -1.7, "standard entropy": -1.1}, "vCPU_hours": 0.031, "longest_run": "phonopy, phonon spectrum and thermal properties from given force constants (2 atoms): 2 s on 4 vCPUs (Intel Xeon)"}, {"method": "PET-MAD, quasi-harmonic to first order, at constant pressure, on a structure that the potential relaxed and DFT didn't, at 300 K", "program": "the learned potential PET-MAD", "relaxed_again_from": "r²SCAN+rVV10", "calculation": "quasi-harmonic phonons in a learned potential", "values": {"heat capacity": 25.4}, "minus_measured": {"heat capacity": -0.5}, "vCPU_hours": 0.064, "longest_run": "The learned potential PET-MAD, relaxation, and quasi-harmonic phonons in supercells (2-atom unit cell): 42 s on 4 vCPUs (AMD EPYC)"}, {"method": "PET-OMAD", "program": "the learned potential PET-OMAD", "relaxed_again_from": "r²SCAN+rVV10", "calculation": "harmonic phonons in a learned potential", "qualified_as": {"heat capacity": "harmonic, at constant volume, on a structure that the potential relaxed and DFT didn't, at 298 K", "standard entropy": "harmonic, on a structure that the potential relaxed and DFT didn't, at 298 K"}, "values": {"heat capacity": 24.3, "standard entropy": 42.1}, "minus_measured": {"heat capacity": -1.6, "standard entropy": 0.8}, "vCPU_hours": 0.027, "longest_run": "phonopy, phonon spectrum and thermal properties from given force constants (2 atoms): 1 s on 4 vCPUs (Intel Xeon)"}, {"method": "PET-OMAD, quasi-harmonic to first order, at constant pressure, on a structure that the potential relaxed and DFT didn't, at 300 K", "program": "the learned potential PET-OMAD", "relaxed_again_from": "r²SCAN+rVV10", "calculation": "quasi-harmonic phonons in a learned potential", "values": {"heat capacity": 25.7}, "minus_measured": {"heat capacity": -0.2}, "vCPU_hours": 0.054, "longest_run": "The learned potential PET-OMAD, relaxation, and quasi-harmonic phonons in supercells (2-atom unit cell): 38 s on 4 vCPUs (AMD EPYC)"}, {"method": "PET-OMat", "program": "the learned potential PET-OMat", "relaxed_again_from": "r²SCAN+rVV10", "calculation": "harmonic phonons in a learned potential", "qualified_as": {"heat capacity": "harmonic, at constant volume, on a structure that the potential relaxed and DFT didn't, at 298 K", "standard entropy": "harmonic, on a structure that the potential relaxed and DFT didn't, at 298 K"}, "values": {"heat capacity": 24.4, "standard entropy": 43.1}, "minus_measured": {"heat capacity": -1.5, "standard entropy": 1.8}, "vCPU_hours": 0.028, "longest_run": "phonopy, phonon dispersion from given force constants (2 atoms): 2 s on 4 vCPUs (Intel Xeon)"}, {"method": "PET-OMat, quasi-harmonic to first order, at constant pressure, on a structure that the potential relaxed and DFT didn't, at 300 K", "program": "the learned potential PET-OMat", "relaxed_again_from": "r²SCAN+rVV10", "calculation": "quasi-harmonic phonons in a learned potential", "values": {"heat capacity": 25.9}, "minus_measured": {"heat capacity": 0.0}, "vCPU_hours": 0.056, "longest_run": "The learned potential PET-OMat, relaxation, and quasi-harmonic phonons in supercells (2-atom unit cell): 38 s on 4 vCPUs (AMD EPYC)"}], "GGAs": [{"method": "PBEsol, quasi-harmonic to first order, at constant pressure, with the electrons' part, if any, at 300 K, on the crystal relaxed again in that", "program": "The DFT code; the learned potential PET-OMAD; the learned potential PET-MAD; the learned potential PET-OMat", "relaxed_again_from": "r²SCAN+rVV10", "calculation": "quasi-harmonic phonons", "notes": ["Learned potentials only chose its wavevectors and screened its stability."], "values": {"heat capacity": 25.7}, "minus_measured": {"heat capacity": -0.2}, "vCPU_hours": 0.22, "longest_run": "PBEsol single point (8 atoms, 45 k-points): 11 s on 4 vCPUs (Intel Xeon)"}], "meta-GGAs": [{"method": "r²SCAN+rVV10, quasi-harmonic to first order, at constant pressure, with the electrons' part, if any, at 300 K", "program": "The DFT code; the learned potential PET-OMAD; the learned potential PET-MAD; the learned potential PET-OMat", "structure_from": "r²SCAN+rVV10", "calculation": "quasi-harmonic phonons", "notes": ["Learned potentials only chose its wavevectors and screened its stability."], "values": {"heat capacity": 25.3}, "minus_measured": {"heat capacity": -0.6}, "vCPU_hours": 8.0, "longest_run": "r²SCAN+rVV10 single point (12 atoms, 30 k-points): 6.9 min on 4 vCPUs (Intel Xeon)"}]}}